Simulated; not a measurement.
{"formula": "Zn2SiO4", "space_group": "R-3", "property": "cell", "units": {"volume": "Å³ per atom", "a": "Å", "c": "Å"}, "notes": ["The measured volume is a single paper's, mostly at room temperature, and other papers' can differ from it by 1 or 2%.", "A calculated cell leaves out zero-point and thermal expansion, unless its method names them.", "The starting structure is a measured one from the Crystallography Open Database, with 42 atoms in the primitive cell.", "A method without structure_from relaxed the crystal itself. Its time sums all of its runs on this crystal, with any search of magnetic orders. A method with structure_from starts from that ground state, whose runs its time leaves out, and so does one with relaxed_again_from, which then relaxes the crystal by its own method. Runs on elements and free atoms, which many crystals share, are mostly left out too. Machines differ, so like runs' times can differ severalfold. K-points are counted before symmetry."], "measured": [{"quantity": "volume", "value": 12.46, "conditions": "at an unlisted temperature", "source": "Klaska et al., Acta Crystallographica B, 1978; COD 9007627"}, {"quantity": "a", "value": 13.948, "conditions": "at an unlisted temperature", "source": "Klaska et al., Acta Crystallographica B, 1978; COD 9007627"}, {"quantity": "c", "value": 9.315, "conditions": "at an unlisted temperature", "source": "Klaska et al., Acta Crystallographica B, 1978; COD 9007627"}], "calculated": {"learned potentials": [{"method": "MACE-MPA-0 (a learned potential that was trained on PBE), at its own relaxed structure and not DFT's", "program": "UPET 0.3.1; MACE 0.3.16; ASE 3.30", "calculation": "a look by learned potentials", "values": {"volume": 13.01}, "minus_measured": {"volume": 0.55}, "vCPU_hours": 1.6, "longest_run": "The learned potentials MACE-MPA-0, PET-MAD, PET-OMat and PET-OMATPES, relaxation in each (80 atoms): 4.1 min on 4 vCPUs (AMD EPYC)", "time_is_shared_with": ["PET-MAD", "PET-OMATPES", "PET-OMat"]}, {"method": "PET-MAD (a learned potential that was trained on r²SCAN), at its own relaxed structure and not DFT's", "program": "UPET 0.3.1; MACE 0.3.16; ASE 3.30", "calculation": "a look by learned potentials", "values": {"volume": 12.41}, "minus_measured": {"volume": -0.05}, "vCPU_hours": 1.6, "longest_run": "The learned potentials MACE-MPA-0, PET-MAD, PET-OMat and PET-OMATPES, relaxation in each (80 atoms): 4.1 min on 4 vCPUs (AMD EPYC)", "time_is_shared_with": ["PET-OMATPES", "PET-OMat", "MACE-MPA-0"]}, {"method": "PET-OMat (a learned potential that was trained on PBE), at its own relaxed structure and not DFT's", "program": "UPET 0.3.1; MACE 0.3.16; ASE 3.30", "calculation": "a look by learned potentials", "values": {"volume": 12.95}, "minus_measured": {"volume": 0.49}, "vCPU_hours": 1.6, "longest_run": "The learned potentials MACE-MPA-0, PET-MAD, PET-OMat and PET-OMATPES, relaxation in each (80 atoms): 4.1 min on 4 vCPUs (AMD EPYC)", "time_is_shared_with": ["PET-MAD", "PET-OMATPES", "MACE-MPA-0"]}, {"method": "PET-OMATPES (a learned potential that was trained on r²SCAN), at its own relaxed structure and not DFT's", "program": "UPET 0.3.1; MACE 0.3.16; ASE 3.30", "calculation": "a look by learned potentials", "values": {"volume": 12.45}, "minus_measured": {"volume": -0.01}, "vCPU_hours": 1.6, "longest_run": "The learned potentials MACE-MPA-0, PET-MAD, PET-OMat and PET-OMATPES, relaxation in each (80 atoms): 4.1 min on 4 vCPUs (AMD EPYC)", "time_is_shared_with": ["PET-MAD", "PET-OMat", "MACE-MPA-0"]}], "the local density approximation": [{"method": "LDA", "program": "our DFT code", "values": {"volume": 11.99, "a": 13.795, "c": 9.17}, "minus_measured": {"volume": -0.47, "a": -0.153, "c": -0.145}, "volume_above_measured_percent": -3.7, "vCPU_hours": 0.2, "longest_run": "Our DFT code, LDA single point with band energies (42 atoms, 3×3×3 k-mesh, bands at 47 k-points): 13 s on 16 vCPUs (AMD EPYC)"}], "GGAs": [{"method": "AM05", "program": "VASP 6.6.1", "values": {"volume": 12.51, "a": 13.991, "c": 9.302}, "minus_measured": {"volume": 0.05, "a": 0.043, "c": -0.013}, "volume_above_measured_percent": 0.5}, {"method": "BLYP", "program": "our DFT code", "values": {"volume": 13.21, "a": 14.232, "c": 9.485}, "minus_measured": {"volume": 0.75, "a": 0.284, "c": 0.17}, "volume_above_measured_percent": 6.0, "vCPU_hours": 0.25, "longest_run": "Our DFT code, BLYP single point with band energies (42 atoms, 3×3×3 k-mesh, bands at 47 k-points): 20 s on 16 vCPUs (AMD EPYC)"}, {"method": "PBE", "program": "VASP 6.6.1", "values": {"volume": 12.91, "a": 14.133, "c": 9.407}, "minus_measured": {"volume": 0.45, "a": 0.185, "c": 0.092}, "volume_above_measured_percent": 3.7}, {"method": "PBE", "program": "our DFT code", "values": {"volume": 12.89, "a": 14.125, "c": 9.403}, "minus_measured": {"volume": 0.43, "a": 0.177, "c": 0.088}, "volume_above_measured_percent": 3.5, "vCPU_hours": 0.22, "longest_run": "Our DFT code, PBE single point with band energies (42 atoms, 3×3×3 k-mesh, bands at 47 k-points): 20 s on 16 vCPUs (AMD EPYC)"}, {"method": "PBEsol", "program": "our DFT code", "values": {"volume": 12.43, "a": 13.959, "c": 9.28}, "minus_measured": {"volume": -0.03, "a": 0.011, "c": -0.035}, "volume_above_measured_percent": -0.2, "vCPU_hours": 0.17, "longest_run": "Our DFT code, PBEsol single point with band energies (42 atoms, 3×3×3 k-mesh, bands at 47 k-points): 12 s on 16 vCPUs (AMD EPYC)"}, {"method": "PBEsol", "program": "VASP 6.6.1", "values": {"volume": 12.45, "a": 13.966, "c": 9.285}, "minus_measured": {"volume": -0.01, "a": 0.018, "c": -0.03}, "volume_above_measured_percent": -0.1}, {"method": "revPBE", "program": "our DFT code", "values": {"volume": 13.2, "a": 14.234, "c": 9.477}, "minus_measured": {"volume": 0.74, "a": 0.286, "c": 0.162}, "volume_above_measured_percent": 6.0, "vCPU_hours": 0.23, "longest_run": "Our DFT code, revPBE single point with band energies (42 atoms, 3×3×3 k-mesh, bands at 47 k-points): 20 s on 16 vCPUs (AMD EPYC)"}, {"method": "RPBE", "program": "our DFT code", "values": {"volume": 13.31, "a": 14.272, "c": 9.506}, "minus_measured": {"volume": 0.85, "a": 0.324, "c": 0.191}, "volume_above_measured_percent": 6.8, "vCPU_hours": 0.19, "longest_run": "Our DFT code, RPBE single point with band energies (42 atoms, 3×3×3 k-mesh, bands at 47 k-points): 11 s on 16 vCPUs (AMD EPYC)"}], "GGAs with dispersion forces": [{"method": "BEEF-vdW", "program": "VASP 6.6.1", "values": {"volume": 13.0, "a": 14.155, "c": 9.443}, "minus_measured": {"volume": 0.54, "a": 0.207, "c": 0.128}, "volume_above_measured_percent": 4.4}, {"method": "optB86b-vdW", "program": "VASP 6.6.1", "values": {"volume": 12.62, "a": 14.017, "c": 9.345}, "minus_measured": {"volume": 0.16, "a": 0.069, "c": 0.03}, "volume_above_measured_percent": 1.3}, {"method": "optB88-vdW", "program": "VASP 6.6.1", "values": {"volume": 12.71, "a": 14.048, "c": 9.372}, "minus_measured": {"volume": 0.25, "a": 0.1, "c": 0.057}, "volume_above_measured_percent": 2.1}, {"method": "PBE+D3", "program": "our DFT code", "values": {"volume": 12.65, "a": 14.028, "c": 9.353}, "minus_measured": {"volume": 0.19, "a": 0.08, "c": 0.038}, "volume_above_measured_percent": 1.6, "vCPU_hours": 0.18, "longest_run": "Our DFT code, PBE+D3 single point with band energies (42 atoms, 3×3×3 k-mesh, bands at 47 k-points): 12 s on 16 vCPUs (AMD EPYC)"}, {"method": "rev-vdW-DF2", "program": "VASP 6.6.1", "values": {"volume": 12.66, "a": 14.03, "c": 9.355}, "minus_measured": {"volume": 0.2, "a": 0.082, "c": 0.04}, "volume_above_measured_percent": 1.6}, {"method": "revPBE+D3", "program": "our DFT code", "values": {"volume": 12.69, "a": 14.037, "c": 9.368}, "minus_measured": {"volume": 0.23, "a": 0.089, "c": 0.053}, "volume_above_measured_percent": 1.9, "vCPU_hours": 0.2, "longest_run": "Our DFT code, revPBE+D3 single point with band energies (42 atoms, 3×3×3 k-mesh, bands at 47 k-points): 15 s on 16 vCPUs (AMD EPYC)"}, {"method": "rVV10", "program": "VASP 6.6.1", "values": {"volume": 12.92, "a": 14.121, "c": 9.427}, "minus_measured": {"volume": 0.46, "a": 0.173, "c": 0.112}, "volume_above_measured_percent": 3.7}, {"method": "vdW-DF-cx", "program": "VASP 6.6.1", "values": {"volume": 12.52, "a": 13.984, "c": 9.314}, "minus_measured": {"volume": 0.06, "a": 0.036, "c": -0.001}, "volume_above_measured_percent": 0.5}, {"method": "vdW-DF2", "program": "VASP 6.6.1", "values": {"volume": 13.38, "a": 14.284, "c": 9.543}, "minus_measured": {"volume": 0.92, "a": 0.336, "c": 0.228}, "volume_above_measured_percent": 7.4}, {"method": "vdW-DF3-opt2", "program": "VASP 6.6.1", "values": {"volume": 12.59, "a": 14.008, "c": 9.338}, "minus_measured": {"volume": 0.13, "a": 0.06, "c": 0.023}, "volume_above_measured_percent": 1.1}], "meta-GGAs": [{"method": "LAK", "program": "VASP 6.6.1", "values": {"volume": 12.67, "a": 14.028, "c": 9.37}, "minus_measured": {"volume": 0.21, "a": 0.08, "c": 0.055}, "volume_above_measured_percent": 1.7}, {"method": "MS2", "program": "VASP 6.6.1", "values": {"volume": 12.39, "a": 13.943, "c": 9.276}, "minus_measured": {"volume": -0.07, "a": -0.005, "c": -0.039}, "volume_above_measured_percent": -0.5}, {"method": "revTPSS", "program": "VASP 6.6.1", "values": {"volume": 12.67, "a": 14.053, "c": 9.338}, "minus_measured": {"volume": 0.21, "a": 0.105, "c": 0.023}, "volume_above_measured_percent": 1.8}, {"method": "r²SCAN", "program": "our DFT code", "values": {"volume": 12.41, "a": 13.942, "c": 9.289}, "minus_measured": {"volume": -0.05, "a": -0.006, "c": -0.026}, "volume_above_measured_percent": -0.4, "vCPU_hours": 0.2, "longest_run": "Our DFT code, r²SCAN single point with band energies (42 atoms, 3×3×3 k-mesh, bands at 47 k-points): 32 s on 4 vCPUs (AMD EPYC 9R45)"}, {"method": "r²SCAN", "program": "VASP 6.6.1", "values": {"volume": 12.45, "a": 13.959, "c": 9.297}, "minus_measured": {"volume": -0.01, "a": 0.011, "c": -0.018}, "volume_above_measured_percent": 0.0}, {"method": "r²SCAN", "program": "ABINIT 10.8.3", "values": {"volume": 12.4, "a": 13.939, "c": 9.285}, "minus_measured": {"volume": -0.06, "a": -0.009, "c": -0.03}, "volume_above_measured_percent": -0.5}, {"method": "r²SCAN+D3", "program": "our DFT code", "values": {"volume": 12.31, "a": 13.899, "c": 9.269}, "minus_measured": {"volume": -0.15, "a": -0.049, "c": -0.046}, "volume_above_measured_percent": -1.2, "vCPU_hours": 0.26, "longest_run": "Our DFT code, r²SCAN+D3 single point with band energies (42 atoms, 3×3×3 k-mesh, bands at 47 k-points): 21 s on 16 vCPUs (AMD EPYC)"}, {"method": "r²SCAN+D4", "program": "our DFT code", "values": {"volume": 12.32, "a": 13.903, "c": 9.271}, "minus_measured": {"volume": -0.14, "a": -0.045, "c": -0.044}, "volume_above_measured_percent": -1.1, "vCPU_hours": 0.27, "longest_run": "Our DFT code, r²SCAN+D4 single point with band energies (42 atoms, 3×3×3 k-mesh, bands at 47 k-points): 23 s on 16 vCPUs (AMD EPYC)"}, {"method": "r²SCAN+rVV10", "program": "our DFT code", "values": {"volume": 12.31, "a": 13.901, "c": 9.269}, "minus_measured": {"volume": -0.15, "a": -0.047, "c": -0.046}, "volume_above_measured_percent": -1.2, "vCPU_hours": 0.27, "longest_run": "Our DFT code, r²SCAN+rVV10 single point with band energies (42 atoms, 3×3×3 k-mesh, bands at 47 k-points): 21 s on 16 vCPUs (AMD EPYC)"}, {"method": "SCAN", "program": "VASP 6.6.1", "values": {"volume": 12.35, "a": 13.921, "c": 9.27}, "minus_measured": {"volume": -0.11, "a": -0.027, "c": -0.045}, "volume_above_measured_percent": -0.9}], "hybrid functionals": [{"method": "B3LYP", "program": "our DFT code", "values": {"volume": 12.79, "a": 14.077, "c": 9.387}, "minus_measured": {"volume": 0.33, "a": 0.129, "c": 0.072}, "volume_above_measured_percent": 2.7, "vCPU_hours": 0.67, "longest_run": "Our DFT code, B3LYP relaxation (42 atoms, 2×2×2 k-mesh, 6 steps): 50 s on 16 vCPUs (AMD EPYC)"}, {"method": "HSE06", "program": "our DFT code", "values": {"volume": 12.53, "a": 13.986, "c": 9.322}, "minus_measured": {"volume": 0.07, "a": 0.038, "c": 0.007}, "volume_above_measured_percent": 0.6, "vCPU_hours": 0.57, "longest_run": "Our DFT code, r²SCAN single point (42 atoms, 3×3×3 k-mesh, spin-polarised): 31 s on 4 vCPUs (Intel Xeon 6975P-C)"}, {"method": "HSE06", "program": "VASP 6.6.1", "values": {"volume": 12.56, "a": 14, "c": 9.325}, "minus_measured": {"volume": 0.1, "a": 0.052, "c": 0.01}, "volume_above_measured_percent": 0.8}, {"method": "HSE06+D3", "program": "our DFT code", "values": {"volume": 12.3, "a": 13.886, "c": 9.277}, "minus_measured": {"volume": -0.16, "a": -0.062, "c": -0.038}, "volume_above_measured_percent": -1.3, "vCPU_hours": 0.55, "longest_run": "Our DFT code, HSE06 single point (42 atoms, 3×3×3 k-mesh): 35 s on 16 vCPUs (AMD EPYC)"}, {"method": "HSEsol", "program": "our DFT code", "values": {"volume": 12.21, "a": 13.867, "c": 9.235}, "minus_measured": {"volume": -0.25, "a": -0.081, "c": -0.08}, "volume_above_measured_percent": -2.0, "vCPU_hours": 2.0, "longest_run": "Our DFT code, HSEsol single point (42 atoms, 3×3×3 k-mesh): 3.6 min on 16 vCPUs (Intel Xeon)"}, {"method": "PBE0", "program": "our DFT code", "values": {"volume": 12.51, "a": 13.979, "c": 9.316}, "minus_measured": {"volume": 0.05, "a": 0.031, "c": 0.001}, "volume_above_measured_percent": 0.5, "vCPU_hours": 0.71, "longest_run": "Our DFT code, PBE0 relaxation (42 atoms, 2×2×2 k-mesh, 4 steps): 58 s on 16 vCPUs (AMD EPYC)"}, {"method": "r²SCAN0", "program": "our DFT code", "values": {"volume": 12.25, "a": 13.878, "c": 9.254}, "minus_measured": {"volume": -0.21, "a": -0.07, "c": -0.061}, "volume_above_measured_percent": -1.7, "vCPU_hours": 0.74, "longest_run": "Our DFT code, r²SCAN0 relaxation (42 atoms, 2×2×2 k-mesh, 4 steps): 69 s on 16 vCPUs (AMD EPYC)"}, {"method": "r²SCANh", "program": "our DFT code", "values": {"volume": 12.34, "a": 13.915, "c": 9.274}, "minus_measured": {"volume": -0.12, "a": -0.033, "c": -0.041}, "volume_above_measured_percent": -0.9, "vCPU_hours": 0.71, "H100_GPU_hours": 0.00094, "longest_run": "Our DFT code, r²SCANh relaxation (42 atoms, 2×2×2 k-mesh, 4 steps): 68 s on 16 vCPUs (AMD EPYC)"}]}, "without_a_value": [{"methods": ["r²SCAN-L in VASP"], "why": "Our set-up doesn't run it."}, {"methods": ["OFR2 in VASP"], "why": "Our set-up doesn't run it."}]}